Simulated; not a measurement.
{"formula": "CuAlSe2", "space_group": "I-42d", "property": "cell", "units": {"volume": "Å³ per atom", "a": "Å", "c": "Å"}, "notes": ["The measured volume is a single paper's, mostly at room temperature, and other papers' can differ from it by 1 or 2%.", "A calculated cell leaves out zero-point and thermal expansion, unless its method names them.", "The starting structure is a measured one from the Crystallography Open Database, with 8 atoms in the primitive cell.", "A method without structure_from relaxed the crystal itself. Its time sums all of its runs on this crystal, with any search of magnetic orders. A method with structure_from starts from that ground state, whose runs its time leaves out, and so does one with relaxed_again_from, which then relaxes the crystal by its own method. Runs on elements and free atoms, which many crystals share, are mostly left out too. Machines differ, so like runs' times can differ severalfold. K-points are counted before symmetry."], "measured": [{"quantity": "volume", "value": 21.54, "conditions": "at an unlisted temperature", "source": "Hahn et al., Zeitschrift für anorganische und allgemeine Chemie 271, 153, 1953; COD 1542202"}, {"quantity": "a", "value": 5.617, "conditions": "at an unlisted temperature", "source": "Hahn et al., Zeitschrift für anorganische und allgemeine Chemie 271, 153, 1953; COD 1542202"}, {"quantity": "c", "value": 10.922, "conditions": "at an unlisted temperature", "source": "Hahn et al., Zeitschrift für anorganische und allgemeine Chemie 271, 153, 1953; COD 1542202"}], "calculated": {"the local density approximation": [{"method": "LDA", "program": "our DFT code", "values": {"volume": 20.65, "a": 5.497, "c": 10.937}, "minus_measured": {"volume": -0.89, "a": -0.12, "c": 0.015}, "volume_above_measured_percent": -4.1, "vCPU_hours": 0.087, "longest_run": "Our DFT code, LDA single point with band energies (8 atoms, 75 k-points, bands at 61 k-points): 36 s on 4 vCPUs (Intel Xeon)"}], "GGAs": [{"method": "AM05", "program": "VASP 6.6.1", "values": {"volume": 21.43, "a": 5.572, "c": 11.044}, "minus_measured": {"volume": -0.11, "a": -0.045, "c": 0.122}, "volume_above_measured_percent": -0.5}, {"method": "BLYP", "program": "our DFT code", "values": {"volume": 23.46, "a": 5.759, "c": 11.316}, "minus_measured": {"volume": 1.92, "a": 0.142, "c": 0.394}, "volume_above_measured_percent": 8.9, "vCPU_hours": 0.13, "longest_run": "Our DFT code, BLYP single point with band energies (8 atoms, 147 k-points, bands at 70 k-points): 42 s on 4 vCPUs (Intel Xeon)"}, {"method": "PBE", "program": "VASP 6.6.1", "values": {"volume": 22.24, "a": 5.648, "c": 11.153}, "minus_measured": {"volume": 0.7, "a": 0.031, "c": 0.231}, "volume_above_measured_percent": 3.3}, {"method": "PBE", "program": "our DFT code", "values": {"volume": 22.23, "a": 5.646, "c": 11.156}, "minus_measured": {"volume": 0.69, "a": 0.029, "c": 0.234}, "volume_above_measured_percent": 3.2, "vCPU_hours": 0.11, "longest_run": "Our DFT code, PBE single point (8 atoms, 245 k-points): 23 s on 4 vCPUs (Intel Xeon)"}, {"method": "PBEsol", "program": "our DFT code", "values": {"volume": 21.28, "a": 5.555, "c": 11.031}, "minus_measured": {"volume": -0.26, "a": -0.062, "c": 0.109}, "volume_above_measured_percent": -1.2, "vCPU_hours": 0.11, "longest_run": "Our DFT code, PBEsol relaxation (8 atoms, 5×5×5 k-mesh, 5 steps): 38 s on 4 vCPUs (Intel Xeon)"}, {"method": "PBEsol", "program": "VASP 6.6.1", "values": {"volume": 21.31, "a": 5.561, "c": 11.029}, "minus_measured": {"volume": -0.23, "a": -0.056, "c": 0.107}, "volume_above_measured_percent": -1.0}, {"method": "revPBE", "program": "our DFT code", "values": {"volume": 22.77, "a": 5.698, "c": 11.223}, "minus_measured": {"volume": 1.23, "a": 0.081, "c": 0.301}, "volume_above_measured_percent": 5.7, "vCPU_hours": 0.078, "longest_run": "Our DFT code, revPBE single point (8 atoms, 75 k-points, spin-polarised): 22 s on 4 vCPUs (Intel Xeon)"}, {"method": "RPBE", "program": "our DFT code", "values": {"volume": 22.99, "a": 5.719, "c": 11.246}, "minus_measured": {"volume": 1.45, "a": 0.102, "c": 0.324}, "volume_above_measured_percent": 6.7, "vCPU_hours": 0.1, "longest_run": "Our DFT code, RPBE single point with band energies (8 atoms, 147 k-points, bands at 70 k-points): 39 s on 4 vCPUs (Intel Xeon)"}], "GGAs with dispersion forces": [{"method": "BEEF-vdW", "program": "VASP 6.6.1", "values": {"volume": 22.73, "a": 5.7, "c": 11.194}, "minus_measured": {"volume": 1.19, "a": 0.083, "c": 0.272}, "volume_above_measured_percent": 5.5}, {"method": "optB86b-vdW", "program": "VASP 6.6.1", "values": {"volume": 21.86, "a": 5.616, "c": 11.09}, "minus_measured": {"volume": 0.32, "a": -0.001, "c": 0.168}, "volume_above_measured_percent": 1.5}, {"method": "optB88-vdW", "program": "VASP 6.6.1", "values": {"volume": 22.21, "a": 5.649, "c": 11.135}, "minus_measured": {"volume": 0.67, "a": 0.032, "c": 0.213}, "volume_above_measured_percent": 3.1}, {"method": "PBE+D3", "program": "our DFT code", "values": {"volume": 21.36, "a": 5.57, "c": 11.018}, "minus_measured": {"volume": -0.18, "a": -0.047, "c": 0.096}, "volume_above_measured_percent": -0.8, "vCPU_hours": 0.04, "longest_run": "Our DFT code, PBE+D3 relaxation (8 atoms, 75 k-points, 5 steps): 8 s on 4 vCPUs (AMD EPYC)"}, {"method": "rev-vdW-DF2", "program": "VASP 6.6.1", "values": {"volume": 21.92, "a": 5.621, "c": 11.099}, "minus_measured": {"volume": 0.38, "a": 0.004, "c": 0.177}, "volume_above_measured_percent": 1.8}, {"method": "revPBE+D3", "program": "our DFT code", "values": {"volume": 21.0, "a": 5.541, "c": 10.945}, "minus_measured": {"volume": -0.54, "a": -0.076, "c": 0.023}, "volume_above_measured_percent": -2.5, "vCPU_hours": 0.087, "longest_run": "Our DFT code, revPBE+D3 relaxation (8 atoms, 75 k-points, 5 steps): 30 s on 4 vCPUs (Intel Xeon)"}, {"method": "rVV10", "program": "VASP 6.6.1", "values": {"volume": 22.66, "a": 5.686, "c": 11.216}, "minus_measured": {"volume": 1.12, "a": 0.069, "c": 0.294}, "volume_above_measured_percent": 5.2}, {"method": "vdW-DF-cx", "program": "VASP 6.6.1", "values": {"volume": 21.59, "a": 5.59, "c": 11.055}, "minus_measured": {"volume": 0.05, "a": -0.027, "c": 0.133}, "volume_above_measured_percent": 0.2}, {"method": "vdW-DF2", "program": "VASP 6.6.1", "values": {"volume": 24.1, "a": 5.818, "c": 11.392}, "minus_measured": {"volume": 2.56, "a": 0.201, "c": 0.47}, "volume_above_measured_percent": 11.9}, {"method": "vdW-DF3-opt2", "program": "VASP 6.6.1", "values": {"volume": 21.81, "a": 5.611, "c": 11.084}, "minus_measured": {"volume": 0.27, "a": -0.006, "c": 0.162}, "volume_above_measured_percent": 1.3}], "meta-GGAs": [{"method": "LAK", "program": "VASP 6.6.1", "values": {"volume": 22.54, "a": 5.689, "c": 11.147}, "minus_measured": {"volume": 1.0, "a": 0.072, "c": 0.225}, "volume_above_measured_percent": 4.7}, {"method": "MS2", "program": "VASP 6.6.1", "values": {"volume": 21.4, "a": 5.57, "c": 11.033}, "minus_measured": {"volume": -0.14, "a": -0.047, "c": 0.111}, "volume_above_measured_percent": -0.7}, {"method": "OFR2", "program": "VASP 6.6.1", "values": {"volume": 21.23, "a": 5.556, "c": 11}, "minus_measured": {"volume": -0.31, "a": -0.061, "c": 0.078}, "volume_above_measured_percent": -1.4}, {"method": "revTPSS", "program": "VASP 6.6.1", "values": {"volume": 21.55, "a": 5.587, "c": 11.047}, "minus_measured": {"volume": 0.01, "a": -0.03, "c": 0.125}, "volume_above_measured_percent": 0.1}, {"method": "r²SCAN", "program": "our DFT code", "values": {"volume": 21.61, "a": 5.595, "c": 11.049}, "minus_measured": {"volume": 0.07, "a": -0.022, "c": 0.127}, "volume_above_measured_percent": 0.4, "vCPU_hours": 0.046, "longest_run": "Our DFT code, r²SCAN relaxation (8 atoms, 75 k-points, 4 steps): 11 s on 4 vCPUs (Intel Xeon Platinum 8488C)"}, {"method": "r²SCAN", "program": "VASP 6.6.1", "values": {"volume": 21.56, "a": 5.59, "c": 11.039}, "minus_measured": {"volume": 0.02, "a": -0.027, "c": 0.117}, "volume_above_measured_percent": 0.1}, {"method": "r²SCAN", "program": "ABINIT 10.8.3", "values": {"volume": 21.61, "a": 5.595, "c": 11.045}, "minus_measured": {"volume": 0.07, "a": -0.022, "c": 0.123}, "volume_above_measured_percent": 0.4}, {"method": "r²SCAN+D3", "program": "our DFT code", "values": {"volume": 21.26, "a": 5.562, "c": 10.996}, "minus_measured": {"volume": -0.28, "a": -0.055, "c": 0.074}, "volume_above_measured_percent": -1.3, "vCPU_hours": 0.089, "longest_run": "Our DFT code, r²SCAN+D3 relaxation (8 atoms, 75 k-points, 5 steps): 32 s on 4 vCPUs (Intel Xeon)"}, {"method": "r²SCAN+D4", "program": "our DFT code", "values": {"volume": 21.36, "a": 5.571, "c": 11.008}, "minus_measured": {"volume": -0.18, "a": -0.046, "c": 0.086}, "volume_above_measured_percent": -0.8, "vCPU_hours": 0.054, "longest_run": "Our DFT code, r²SCAN+D4 single point (8 atoms, 75 k-points, spin-polarised): 15 s on 4 vCPUs (Intel Xeon)"}, {"method": "r²SCAN+rVV10", "program": "our DFT code", "values": {"volume": 21.36, "a": 5.571, "c": 11.011}, "minus_measured": {"volume": -0.18, "a": -0.046, "c": 0.089}, "volume_above_measured_percent": -0.8, "vCPU_hours": 0.066, "longest_run": "Our DFT code, r²SCAN+rVV10 single point (8 atoms, 75 k-points, spin-polarised): 25 s on 4 vCPUs (Intel Xeon)"}, {"method": "r²SCAN-L", "program": "VASP 6.6.1", "values": {"volume": 21.75, "a": 5.612, "c": 11.05}, "minus_measured": {"volume": 0.21, "a": -0.005, "c": 0.128}, "volume_above_measured_percent": 1.0}, {"method": "SCAN", "program": "VASP 6.6.1", "values": {"volume": 21.46, "a": 5.579, "c": 11.032}, "minus_measured": {"volume": -0.08, "a": -0.038, "c": 0.11}, "volume_above_measured_percent": -0.4}], "hybrid functionals": [{"method": "B3LYP", "program": "our DFT code", "values": {"volume": 22.91, "a": 5.725, "c": 11.184}, "minus_measured": {"volume": 1.37, "a": 0.108, "c": 0.262}, "volume_above_measured_percent": 6.4, "vCPU_hours": 0.24, "longest_run": "Our DFT code, B3LYP relaxation (8 atoms, 32 k-points, 5 steps): 22 s on 16 vCPUs (AMD EPYC)"}, {"method": "HSE06", "program": "our DFT code", "values": {"volume": 21.93, "a": 5.637, "c": 11.043}, "minus_measured": {"volume": 0.39, "a": 0.02, "c": 0.121}, "volume_above_measured_percent": 1.8, "vCPU_hours": 0.32, "longest_run": "Our DFT code, HSE06 single point with band energies (8 atoms, 5×5×5 k-mesh, bands at 1 k-point): 40 s on 16 vCPUs (Intel Xeon)"}, {"method": "HSE06+D3", "program": "our DFT code", "values": {"volume": 20.98, "a": 5.551, "c": 10.895}, "minus_measured": {"volume": -0.56, "a": -0.066, "c": -0.027}, "volume_above_measured_percent": -2.6, "vCPU_hours": 0.48, "longest_run": "Our DFT code, HSE06 single point with band energies (8 atoms, 75 k-points, bands at 2 k-points): 44 s on 16 vCPUs (Intel Xeon)"}, {"method": "HSEsol", "program": "our DFT code", "values": {"volume": 21.26, "a": 5.569, "c": 10.968}, "minus_measured": {"volume": -0.28, "a": -0.048, "c": 0.046}, "volume_above_measured_percent": -1.3, "vCPU_hours": 0.78, "longest_run": "Our DFT code, HSEsol single point with band energies (8 atoms, 75 k-points, bands at 2 k-points): 83 s on 16 vCPUs (Intel Xeon)"}, {"method": "PBE0", "program": "our DFT code", "values": {"volume": 21.9, "a": 5.634, "c": 11.039}, "minus_measured": {"volume": 0.36, "a": 0.017, "c": 0.117}, "volume_above_measured_percent": 1.7, "vCPU_hours": 0.34, "longest_run": "Our DFT code, PBE0 single point with band energies (8 atoms, 5×5×5 k-mesh, bands at 1 k-point): 37 s on 16 vCPUs (AMD EPYC)"}, {"method": "r²SCAN0", "program": "our DFT code", "values": {"volume": 21.6, "a": 5.607, "c": 10.993}, "minus_measured": {"volume": 0.06, "a": -0.01, "c": 0.071}, "volume_above_measured_percent": 0.3, "vCPU_hours": 0.25, "longest_run": "Our DFT code, r²SCAN single point with band energies (8 atoms, 75 k-points, bands at 11 k-points): 22 s on 4 vCPUs (Intel Xeon)"}, {"method": "r²SCANh", "program": "our DFT code", "values": {"volume": 21.59, "a": 5.596, "c": 11.032}, "minus_measured": {"volume": 0.05, "a": -0.021, "c": 0.11}, "volume_above_measured_percent": 0.2, "vCPU_hours": 0.4, "longest_run": "Our DFT code, r²SCANh single point with band energies (8 atoms, 75 k-points, bands at 1 k-point): 54 s on 16 vCPUs (Intel Xeon)"}]}}